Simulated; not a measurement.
{"formula": "LaIr3", "space_group": "R-3m", "property": "Sommerfeld coefficient", "units": {"Sommerfeld coefficient": "mJ/(mol K²)"}, "notes": ["A measured coefficient includes the enhancement of the electrons' mass by phonons and by spin fluctuations.", "A value from a ground state's bands leaves out spin–orbit coupling.", "The starting structure is a calculated one from the Materials Project, with 12 atoms in the primitive cell.", "A method without structure_from relaxed the crystal itself. Its time sums all of its runs on this crystal, with any search of magnetic orders. A method with structure_from starts from that ground state, whose runs its time leaves out, and so does one with relaxed_again_from, which then relaxes the crystal by its own method. Runs on elements and free atoms, which many crystals share, are mostly left out too. Machines differ, so like runs' times can differ severalfold. K-points are counted before symmetry."], "measured": [{"quantity": "Sommerfeld coefficient", "value": 11.5, "conditions": "at a low temperature, from the heat capacity, on a polycrystal", "source": "Haldolaarachchige et al., arXiv:1706.06885, 2017"}], "calculated": {"the local density approximation": [{"method": "LDA's bands alone, averaged over about 0.1 eV", "program": "our DFT code", "values": {"Sommerfeld coefficient": 8.61}, "minus_measured": {"Sommerfeld coefficient": -2.89}, "magnetic_order": "none", "vCPU_hours": 0.65, "longest_run": "Our DFT code, LDA single point with band energies (12 atoms, 256 k-points, bands at 150 k-points): 39 s on 16 vCPUs (Intel Xeon)"}], "GGAs": [{"method": "AM05's bands alone, averaged over about 0.1 eV", "program": "VASP 6.6.1", "values": {"Sommerfeld coefficient": 8.63}, "minus_measured": {"Sommerfeld coefficient": -2.87}, "magnetic_order": "none"}, {"method": "BLYP's bands alone, averaged over about 0.1 eV", "program": "our DFT code", "values": {"Sommerfeld coefficient": 9.01}, "minus_measured": {"Sommerfeld coefficient": -2.49}, "magnetic_order": "none", "vCPU_hours": 0.72, "longest_run": "Our DFT code, BLYP single point (12 atoms, 196 k-points, spin-polarised, light settings): 37 s on 16 vCPUs (Intel Xeon)"}, {"method": "PBE's bands alone, averaged over about 0.1 eV", "program": "VASP 6.6.1", "values": {"Sommerfeld coefficient": 8.92}, "minus_measured": {"Sommerfeld coefficient": -2.58}, "magnetic_order": "none"}, {"method": "PBE's bands alone, averaged over about 0.1 eV", "program": "our DFT code", "values": {"Sommerfeld coefficient": 8.77}, "minus_measured": {"Sommerfeld coefficient": -2.73}, "magnetic_order": "none", "vCPU_hours": 0.79, "longest_run": "Our DFT code, PBE single point (12 atoms, 196 k-points, spin-polarised, light settings): 61 s on 16 vCPUs (Intel Xeon)"}, {"method": "PBEsol's bands alone, averaged over about 0.1 eV", "program": "our DFT code", "values": {"Sommerfeld coefficient": 8.67}, "minus_measured": {"Sommerfeld coefficient": -2.83}, "magnetic_order": "none", "vCPU_hours": 0.55, "longest_run": "Our DFT code, PBEsol single point (12 atoms, 196 k-points, spin-polarised, light settings): 30 s on 16 vCPUs (AMD EPYC)"}, {"method": "PBEsol's bands alone, averaged over about 0.1 eV", "program": "VASP 6.6.1", "values": {"Sommerfeld coefficient": 8.7}, "minus_measured": {"Sommerfeld coefficient": -2.8}, "magnetic_order": "none"}, {"method": "revPBE's bands alone, averaged over about 0.1 eV", "program": "our DFT code", "values": {"Sommerfeld coefficient": 8.77}, "minus_measured": {"Sommerfeld coefficient": -2.73}, "magnetic_order": "none", "vCPU_hours": 0.57, "longest_run": "Our DFT code, revPBE single point (12 atoms, 196 k-points, spin-polarised, light settings): 24 s on 16 vCPUs (Intel Xeon)"}, {"method": "RPBE's bands alone, averaged over about 0.1 eV", "program": "our DFT code", "values": {"Sommerfeld coefficient": 8.77}, "minus_measured": {"Sommerfeld coefficient": -2.73}, "magnetic_order": "none", "vCPU_hours": 0.78, "longest_run": "Our DFT code, RPBE single point (12 atoms, 196 k-points, spin-polarised, light settings): 43 s on 16 vCPUs (Intel Xeon)"}], "GGAs with dispersion forces": [{"method": "BEEF-vdW's bands alone, averaged over about 0.1 eV", "program": "VASP 6.6.1", "values": {"Sommerfeld coefficient": 9.16}, "minus_measured": {"Sommerfeld coefficient": -2.34}, "magnetic_order": "none"}, {"method": "optB86b-vdW's bands alone, averaged over about 0.1 eV", "program": "VASP 6.6.1", "values": {"Sommerfeld coefficient": 8.95}, "minus_measured": {"Sommerfeld coefficient": -2.55}, "magnetic_order": "none"}, {"method": "optB88-vdW's bands alone, averaged over about 0.1 eV", "program": "VASP 6.6.1", "values": {"Sommerfeld coefficient": 9.07}, "minus_measured": {"Sommerfeld coefficient": -2.43}, "magnetic_order": "none"}, {"method": "PBE+D3's bands alone, averaged over about 0.1 eV", "program": "our DFT code", "values": {"Sommerfeld coefficient": 8.87}, "minus_measured": {"Sommerfeld coefficient": -2.63}, "magnetic_order": "none", "vCPU_hours": 0.53, "longest_run": "Our DFT code, PBE+D3 single point (12 atoms, 196 k-points, spin-polarised, light settings): 23 s on 4 vCPUs (AMD EPYC)"}, {"method": "rev-vdW-DF2's bands alone, averaged over about 0.1 eV", "program": "VASP 6.6.1", "values": {"Sommerfeld coefficient": 8.94}, "minus_measured": {"Sommerfeld coefficient": -2.56}, "magnetic_order": "none"}, {"method": "revPBE+D3's bands alone, averaged over about 0.1 eV", "program": "our DFT code", "values": {"Sommerfeld coefficient": 8.96}, "minus_measured": {"Sommerfeld coefficient": -2.54}, "magnetic_order": "none", "vCPU_hours": 0.71, "longest_run": "Our DFT code, revPBE+D3 single point (12 atoms, 196 k-points, spin-polarised, light settings): 34 s on 4 vCPUs (Intel Xeon)"}, {"method": "rVV10's bands alone, averaged over about 0.1 eV", "program": "VASP 6.6.1", "values": {"Sommerfeld coefficient": 9.32}, "minus_measured": {"Sommerfeld coefficient": -2.18}, "magnetic_order": "none"}, {"method": "vdW-DF-cx's bands alone, averaged over about 0.1 eV", "program": "VASP 6.6.1", "values": {"Sommerfeld coefficient": 8.84}, "minus_measured": {"Sommerfeld coefficient": -2.66}, "magnetic_order": "none"}, {"method": "vdW-DF2's bands alone, averaged over about 0.1 eV", "program": "VASP 6.6.1", "values": {"Sommerfeld coefficient": 9.74}, "minus_measured": {"Sommerfeld coefficient": -1.76}, "magnetic_order": "none"}, {"method": "vdW-DF3-opt2's bands alone, averaged over about 0.1 eV", "program": "VASP 6.6.1", "values": {"Sommerfeld coefficient": 8.96}, "minus_measured": {"Sommerfeld coefficient": -2.54}, "magnetic_order": "none"}], "meta-GGAs": [{"method": "LAK's bands alone, averaged over about 0.1 eV", "program": "VASP 6.6.1", "values": {"Sommerfeld coefficient": 7.3}, "minus_measured": {"Sommerfeld coefficient": -4.2}, "magnetic_order": "none"}, {"method": "MS2's bands alone, averaged over about 0.1 eV", "program": "VASP 6.6.1", "values": {"Sommerfeld coefficient": 8.28}, "minus_measured": {"Sommerfeld coefficient": -3.22}, "magnetic_order": "none"}, {"method": "revTPSS's bands alone, averaged over about 0.1 eV", "program": "VASP 6.6.1", "values": {"Sommerfeld coefficient": 8.59}, "minus_measured": {"Sommerfeld coefficient": -2.91}, "magnetic_order": "none"}, {"method": "r²SCAN's bands alone, averaged over about 0.1 eV", "program": "our DFT code", "values": {"Sommerfeld coefficient": 7.63}, "minus_measured": {"Sommerfeld coefficient": -3.87}, "magnetic_order": "none", "vCPU_hours": 0.68, "longest_run": "Our DFT code, r²SCAN single point (12 atoms, 196 k-points, spin-polarised, light settings): 1.9 min on 4 vCPUs (Intel Xeon Platinum 8375C)"}, {"method": "r²SCAN's bands alone, averaged over about 0.1 eV", "program": "VASP 6.6.1", "values": {"Sommerfeld coefficient": 7.85}, "minus_measured": {"Sommerfeld coefficient": -3.65}, "magnetic_order": "none"}, {"method": "r²SCAN's bands alone, averaged over about 0.1 eV", "program": "ABINIT 10.8.3", "values": {"Sommerfeld coefficient": 7.91}, "minus_measured": {"Sommerfeld coefficient": -3.59}, "magnetic_order": "none"}, {"method": "r²SCAN+D3's bands alone, averaged over about 0.1 eV", "program": "our DFT code", "values": {"Sommerfeld coefficient": 7.67}, "minus_measured": {"Sommerfeld coefficient": -3.83}, "magnetic_order": "none", "vCPU_hours": 0.66, "longest_run": "Our DFT code, r²SCAN+D3 single point (12 atoms, 196 k-points, spin-polarised, light settings): 45 s on 16 vCPUs (Intel Xeon)"}, {"method": "r²SCAN+D4's bands alone, averaged over about 0.1 eV", "program": "our DFT code", "values": {"Sommerfeld coefficient": 7.67}, "minus_measured": {"Sommerfeld coefficient": -3.83}, "magnetic_order": "none", "vCPU_hours": 0.65, "longest_run": "Our DFT code, r²SCAN+D4 single point (12 atoms, 196 k-points, spin-polarised, light settings): 50 s on 4 vCPUs (AMD EPYC)"}, {"method": "r²SCAN+rVV10's bands alone, averaged over about 0.1 eV", "program": "our DFT code", "values": {"Sommerfeld coefficient": 7.67}, "minus_measured": {"Sommerfeld coefficient": -3.83}, "magnetic_order": "none", "vCPU_hours": 0.66, "longest_run": "Our DFT code, r²SCAN+rVV10 single point (12 atoms, 196 k-points, spin-polarised, light settings): 22 s on 16 vCPUs (Intel Xeon)"}, {"method": "SCAN's bands alone, averaged over about 0.1 eV", "program": "VASP 6.6.1", "values": {"Sommerfeld coefficient": 6.95}, "minus_measured": {"Sommerfeld coefficient": -4.55}, "magnetic_order": "none"}]}, "without_a_value": [{"methods": ["r²SCAN-L in VASP"], "why": "Our set-up doesn't run it."}, {"methods": ["OFR2 in VASP"], "why": "Our set-up doesn't run it."}]}